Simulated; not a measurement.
{"formula": "FeF2", "space_group": "P4_2/mnm", "property": "formation and cohesive energy", "units": {"formation energy": "eV per atom", "cohesive energy": "eV per atom"}, "notes": ["A measured enthalpy of formation is usually for about 298 K, and from the elements in their standard states. It includes zero-point motion and the heat that the compound and its elements take up from 0 K, which a calculated formation energy leaves out.", "The measured volume is a single paper's, mostly at room temperature, and other papers' can differ from it by 1 or 2%.", "The starting structure is a measured one from the Crystallography Open Database, with 6 atoms in the primitive cell.", "The ground states with a U are in r²SCAN+U (U = 2.5 eV on Fe) and PBE+U (U = 3.5 eV on Fe).", "Each ground state has the lowest of a few collinear magnetic orders, which needn't be the real crystal's.", "A method without structure_from relaxed the crystal itself. Its time sums all of its runs on this crystal, with any search of magnetic orders. A method with structure_from starts from that ground state, whose runs its time leaves out, and so does one with relaxed_again_from, which then relaxes the crystal by its own method. Runs on elements and free atoms, which many crystals share, are mostly left out too. Machines differ, so like runs' times can differ severalfold. K-points are counted before symmetry."], "caution": "Some of these results are doubtful; see the notes after them.", "measured": [{"quantity": "enthalpy of formation", "value": -2.47, "conditions": "at 298 K, by third-law analysis of cell voltages, taken here to be of the form with space group P4_2/mnm", "source": "Schaefer, Bureau of Mines Report of Investigations 8096, 1975"}, {"quantity": "cohesive energy", "value": 4.45, "conditions": "as an enthalpy, which we made from the first enthalpy of formation above and the elements' measured enthalpies of atomisation at 298 K", "source": "for the elements, McBride et al., NASA Glenn Coefficients for Calculating Thermodynamic Properties of Individual Species, 2002; Cox et al., CODATA Key Values for Thermodynamics, 1989", "remark": "Vibrations, and the free atoms' spin–orbit coupling, usually put such a value below the cohesive energy that is calculated without them, most of all with light or with heavy elements."}], "calculated": {"learned potentials": [{"method": "PET-OMATPES (a learned potential that was trained on r²SCAN), at its own relaxed structure and not DFT's", "program": "UPET 0.3.1; MACE 0.3.16; ASE 3.30", "values": {"formation energy": -2.358}, "minus_measured": {"formation energy": 0.112}, "vCPU_hours": 0.22, "longest_run": "The learned potentials MACE-MPA-0, PET-MAD, PET-OMat and PET-OMATPES, relaxation in each (12 atoms): 29 s on 4 vCPUs (AMD EPYC)"}], "the local density approximation": [{"method": "LDA", "program": "our DFT code", "notes": ["Its PAW files were made for PBE, and in tests two programs' LDA formation energies typically differed by 0.01 eV per atom, and by 0.02 in oxides."], "values": {"formation energy": -1.951}, "minus_measured": {"formation energy": 0.519}, "volume_above_measured_percent": -10.7, "magnetic_order": "antiferromagnetic", "vCPU_hours": 3.3, "longest_run": "Our DFT code, LDA relaxation (24 atoms, 150 k-points, spin-polarised, 10 steps): 2.2 min on 16 vCPUs (AMD EPYC)", "notes_on_the_results": {"notes": ["Its relaxed structure has space group P2_1/c."]}}], "GGAs": [{"method": "BLYP", "program": "our DFT code", "values": {"formation energy": -2.085}, "minus_measured": {"formation energy": 0.385}, "volume_above_measured_percent": 5.5, "magnetic_order": "antiferromagnetic", "vCPU_hours": 0.32, "longest_run": "Our DFT code, BLYP single point (24 atoms, 54 k-points, spin-polarised, light settings): 88 s on 4 vCPUs (AMD EPYC)"}, {"method": "PBE", "program": "VASP 6.6.1", "values": {"formation energy": -1.908}, "minus_measured": {"formation energy": 0.562}, "volume_above_measured_percent": 2.8, "magnetic_order": "antiferromagnetic"}, {"method": "PBE", "program": "our DFT code", "values": {"formation energy": -1.904}, "minus_measured": {"formation energy": 0.566}, "volume_above_measured_percent": 2.8, "magnetic_order": "antiferromagnetic", "vCPU_hours": 0.24, "longest_run": "Our DFT code, PBE single point (24 atoms, 54 k-points, spin-polarised, light settings): 38 s on 4 vCPUs (AMD EPYC)"}, {"method": "PBEsol", "program": "our DFT code", "values": {"formation energy": -1.862}, "minus_measured": {"formation energy": 0.608}, "volume_above_measured_percent": -5.5, "magnetic_order": "antiferromagnetic", "vCPU_hours": 4.7, "longest_run": "Our DFT code, PBEsol relaxation (24 atoms, 144 k-points, spin-polarised, 14 steps): 6.1 min on 16 vCPUs (Intel Xeon)", "notes_on_the_results": {"notes": ["Its relaxed structure has space group P2_1/c.", "Its formation energy is from hcp Fe (space group P6_3/mmc, antiferromagnetic in PBEsol, unlike the real metal; PBEsol puts this form 37 meV per atom lower than bcc Fe) and F₂ molecules."]}}, {"method": "PBEsol", "program": "VASP 6.6.1", "values": {"formation energy": -1.865}, "minus_measured": {"formation energy": 0.605}, "volume_above_measured_percent": -5.4, "magnetic_order": "antiferromagnetic", "notes_on_the_results": {"notes": ["Its relaxed structure has space group P2_1/c.", "Its formation energy is from hcp Fe (space group P6_3/mmc, antiferromagnetic in PBEsol, unlike the real metal; PBEsol puts this form 36 meV per atom lower than bcc Fe) and F₂ molecules."]}}, {"method": "revPBE", "program": "our DFT code", "values": {"formation energy": -1.848}, "minus_measured": {"formation energy": 0.622}, "volume_above_measured_percent": 6.9, "magnetic_order": "antiferromagnetic", "vCPU_hours": 0.24, "longest_run": "Our DFT code, revPBE single point (24 atoms, 54 k-points, spin-polarised, light settings): 38 s on 4 vCPUs (AMD EPYC)"}, {"method": "RPBE", "program": "our DFT code", "values": {"formation energy": -1.879}, "minus_measured": {"formation energy": 0.591}, "volume_above_measured_percent": 8.2, "magnetic_order": "antiferromagnetic", "vCPU_hours": 0.23, "longest_run": "Our DFT code, RPBE single point (24 atoms, 54 k-points, spin-polarised, light settings): 42 s on 4 vCPUs (AMD EPYC)"}], "GGAs with dispersion forces": [{"method": "BEEF-vdW", "program": "VASP 6.6.1", "values": {"formation energy": -2.116}, "minus_measured": {"formation energy": 0.354}, "volume_above_measured_percent": 6.4, "magnetic_order": "antiferromagnetic"}, {"method": "optB88-vdW", "program": "VASP 6.6.1", "values": {"formation energy": -2.098}, "minus_measured": {"formation energy": 0.372}, "volume_above_measured_percent": 0.4, "magnetic_order": "antiferromagnetic"}, {"method": "PBE+D3", "program": "our DFT code", "caution": "Some of these results are doubtful; see the notes after them.", "values": {"formation energy": -1.927}, "minus_measured": {"formation energy": 0.543}, "volume_above_measured_percent": 0.7, "magnetic_order": "antiferromagnetic", "vCPU_hours": 0.33, "longest_run": "Our DFT code, PBE+D3 single point (24 atoms, 54 k-points, spin-polarised, light settings): 66 s on 4 vCPUs (AMD EPYC)"}, {"method": "rev-vdW-DF2", "program": "VASP 6.6.1", "values": {"formation energy": -1.978}, "minus_measured": {"formation energy": 0.492}, "volume_above_measured_percent": 0.0, "magnetic_order": "antiferromagnetic"}, {"method": "revPBE+D3", "program": "our DFT code", "caution": "Some of these results are doubtful; see the notes after them.", "values": {"formation energy": -1.894}, "minus_measured": {"formation energy": 0.576}, "volume_above_measured_percent": 2.5, "magnetic_order": "antiferromagnetic", "vCPU_hours": 0.22, "longest_run": "Our DFT code, revPBE+D3 single point (24 atoms, 54 k-points, spin-polarised, light settings): 61 s on 4 vCPUs (Intel Xeon)"}, {"method": "rVV10", "program": "VASP 6.6.1", "values": {"formation energy": -2.057}, "minus_measured": {"formation energy": 0.413}, "volume_above_measured_percent": 1.6, "magnetic_order": "antiferromagnetic"}, {"method": "vdW-DF-cx", "program": "VASP 6.6.1", "values": {"formation energy": -1.899}, "minus_measured": {"formation energy": 0.571}, "volume_above_measured_percent": -1.0, "magnetic_order": "antiferromagnetic"}, {"method": "vdW-DF2", "program": "VASP 6.6.1", "values": {"formation energy": -2.292}, "minus_measured": {"formation energy": 0.178}, "volume_above_measured_percent": 6.5, "magnetic_order": "antiferromagnetic"}, {"method": "vdW-DF3-opt2", "program": "VASP 6.6.1", "values": {"formation energy": -1.996}, "minus_measured": {"formation energy": 0.474}, "volume_above_measured_percent": -0.8, "magnetic_order": "antiferromagnetic"}, {"method": "BEEF-vdW, with its ensemble's spread", "program": "VASP 6.6.1", "relaxed_again_from": "r²SCAN+U", "magnetic_order_of_its_ground_state": "antiferromagnetic", "uncertainty_of_the_calculation": {"formation energy": 0.29}, "values": {"formation energy": -2.116}, "minus_measured": {"formation energy": 0.354}}], "meta-GGAs": [{"method": "LAK", "program": "VASP 6.6.1", "values": {"formation energy": -2.592}, "minus_measured": {"formation energy": -0.122}, "volume_above_measured_percent": 0.8, "magnetic_order": "antiferromagnetic"}, {"method": "MS2", "program": "VASP 6.6.1", "values": {"formation energy": -2.037}, "minus_measured": {"formation energy": 0.433}, "volume_above_measured_percent": -0.5, "magnetic_order": "antiferromagnetic"}, {"method": "OFR2", "program": "VASP 6.6.1", "notes": ["In our tests this functional took one or more elements, which it isn't run on, to energies that seem too low by over 0.1 eV per atom. A compound could do the same."], "values": {"formation energy": -1.971}, "minus_measured": {"formation energy": 0.499}, "volume_above_measured_percent": -2.5, "magnetic_order": "antiferromagnetic"}, {"method": "revTPSS", "program": "VASP 6.6.1", "notes": ["In our tests this functional took one or more elements, which it isn't run on, to energies that seem too low by over 0.1 eV per atom. A compound could do the same."], "values": {"formation energy": -1.868}, "minus_measured": {"formation energy": 0.602}, "volume_above_measured_percent": 0.2, "magnetic_order": "antiferromagnetic"}, {"method": "r²SCAN", "program": "our DFT code", "values": {"formation energy": -2.369, "cohesive energy": 4.51}, "minus_measured": {"formation energy": 0.101, "cohesive energy": 0.06}, "volume_above_measured_percent": -1.3, "magnetic_order": "antiferromagnetic", "vCPU_hours": 0.44, "longest_run": "Our DFT code, r²SCAN single point (24 atoms, 32 k-points, spin-polarised, light settings): 72 s on 4 vCPUs (Intel Xeon)"}, {"method": "r²SCAN", "program": "VASP 6.6.1", "values": {"formation energy": -2.384, "cohesive energy": 4.5}, "minus_measured": {"formation energy": 0.086, "cohesive energy": 0.05}, "volume_above_measured_percent": -0.6, "magnetic_order": "antiferromagnetic"}, {"method": "r²SCAN", "program": "ABINIT 10.8.3", "notes": ["With this program's PAW files, the formation energies of some oxides, nitrides and fluorides lay 0.04 to 0.07 eV per atom from another program's in tests."], "values": {"formation energy": -2.354}, "minus_measured": {"formation energy": 0.116}, "volume_above_measured_percent": -1.2, "magnetic_order": "antiferromagnetic"}, {"method": "r²SCAN+D3", "program": "our DFT code", "caution": "Some of these results are doubtful; see the notes after them.", "values": {"formation energy": -2.386}, "minus_measured": {"formation energy": 0.084}, "volume_above_measured_percent": -2.1, "magnetic_order": "antiferromagnetic", "vCPU_hours": 0.4, "longest_run": "Our DFT code, r²SCAN+D3 relaxation (6 atoms, 504 k-points, spin-polarised, 6 steps): 38 s on 16 vCPUs (AMD EPYC)"}, {"method": "r²SCAN+D4", "program": "our DFT code", "values": {"formation energy": -2.395}, "minus_measured": {"formation energy": 0.075}, "volume_above_measured_percent": -1.9, "magnetic_order": "antiferromagnetic", "vCPU_hours": 0.51, "longest_run": "Our DFT code, r²SCAN+D4 relaxation (6 atoms, 504 k-points, spin-polarised, 6 steps): 62 s on 16 vCPUs (Intel Xeon)"}, {"method": "r²SCAN+rVV10", "program": "our DFT code", "values": {"formation energy": -2.384, "cohesive energy": 4.62}, "minus_measured": {"formation energy": 0.086, "cohesive energy": 0.17}, "volume_above_measured_percent": -2.4, "magnetic_order": "antiferromagnetic", "vCPU_hours": 0.41, "longest_run": "Our DFT code, r²SCAN+rVV10 relaxation (6 atoms, 175 k-points, spin-polarised, 6 steps): 33 s on 4 vCPUs (AMD EPYC)"}, {"method": "r²SCAN-L", "program": "VASP 6.6.1", "notes": ["In our tests this functional took one or more elements, which it isn't run on, to energies that seem too low by over 0.1 eV per atom. A compound could do the same."], "values": {"formation energy": -2.138}, "minus_measured": {"formation energy": 0.332}, "volume_above_measured_percent": -0.4, "magnetic_order": "antiferromagnetic"}], "functionals with a Hubbard U": [{"method": "PBE+U", "program": "our DFT code", "is_fitted_to_such_measurements": true, "notes": ["The reference energies of O₂, F₂, Cl₂ and each metal with a U, and most values of U, were fitted to measured formation enthalpies, which may have included this crystal's."], "values": {"formation energy": -2.612}, "minus_measured": {"formation energy": -0.142}, "volume_above_measured_percent": 5.9, "magnetic_order": "antiferromagnetic", "vCPU_hours": 0.17, "longest_run": "Our DFT code, PBE+U single point with band energies (6 atoms, 504 k-points, bands at 142 k-points, spin-polarised): 22 s on 4 vCPUs (Intel Xeon)"}, {"method": "r²SCAN+U", "program": "our DFT code", "is_fitted_to_such_measurements": true, "notes": ["The reference energies of O₂, F₂, Cl₂ and each metal with a U, and most values of U, were fitted to measured formation enthalpies, which may have included this crystal's."], "values": {"formation energy": -2.537}, "minus_measured": {"formation energy": -0.067}, "volume_above_measured_percent": 0.8, "magnetic_order": "antiferromagnetic", "vCPU_hours": 0.26, "longest_run": "Our DFT code, r²SCAN+U relaxation (6 atoms, 175 k-points, spin-polarised, 5 steps): 25 s on 4 vCPUs (Intel Xeon)"}], "hybrid functionals": [{"method": "B3LYP", "program": "our DFT code", "values": {"formation energy": -2.68}, "minus_measured": {"formation energy": -0.21}, "volume_above_measured_percent": 3.1, "magnetic_order": "antiferromagnetic", "vCPU_hours": 1.5, "longest_run": "Our DFT code, B3LYP relaxation (6 atoms, 64 k-points, spin-polarised, 5 steps): 80 s on 16 vCPUs (AMD EPYC)"}, {"method": "HSE06", "program": "our DFT code", "values": {"formation energy": -2.604}, "minus_measured": {"formation energy": -0.134}, "volume_above_measured_percent": 1.2, "magnetic_order": "antiferromagnetic", "vCPU_hours": 1.6, "longest_run": "Our DFT code, HSE06 relaxation (6 atoms, 64 k-points, spin-polarised, 6 steps): 89 s on 16 vCPUs (Intel Xeon)"}, {"method": "HSE06+D3", "program": "our DFT code", "caution": "Some of these results are doubtful; see the notes after them.", "values": {"formation energy": -2.622}, "minus_measured": {"formation energy": -0.152}, "volume_above_measured_percent": -0.8, "magnetic_order": "antiferromagnetic", "vCPU_hours": 1.5, "longest_run": "Our DFT code, HSE06+D3 relaxation (6 atoms, 64 k-points, spin-polarised, 6 steps): 88 s on 16 vCPUs (AMD EPYC)"}, {"method": "HSEsol", "program": "our DFT code", "values": {"formation energy": -2.557}, "minus_measured": {"formation energy": -0.087}, "volume_above_measured_percent": -2.6, "magnetic_order": "antiferromagnetic", "vCPU_hours": 1.5, "longest_run": "Our DFT code, r²SCAN single point (24 atoms, 32 k-points, spin-polarised, light settings): 72 s on 4 vCPUs (Intel Xeon)"}, {"method": "PBE0", "program": "our DFT code", "values": {"formation energy": -2.614}, "minus_measured": {"formation energy": -0.144}, "volume_above_measured_percent": 1.1, "magnetic_order": "antiferromagnetic", "vCPU_hours": 1.6, "longest_run": "Our DFT code, PBE0 relaxation (6 atoms, 64 k-points, spin-polarised, 6 steps): 79 s on 16 vCPUs (AMD EPYC)"}, {"method": "r²SCAN0", "program": "our DFT code", "values": {"formation energy": -2.905}, "minus_measured": {"formation energy": -0.435}, "volume_above_measured_percent": -1.5, "magnetic_order": "antiferromagnetic", "vCPU_hours": 1.5, "longest_run": "Our DFT code, r²SCAN0 relaxation (6 atoms, 64 k-points, spin-polarised, 4 steps): 88 s on 16 vCPUs (Intel Xeon)"}, {"method": "r²SCANh", "program": "our DFT code", "values": {"formation energy": -2.595}, "minus_measured": {"formation energy": -0.125}, "volume_above_measured_percent": -1.3, "magnetic_order": "antiferromagnetic", "vCPU_hours": 1.3, "longest_run": "Our DFT code, r²SCAN single point (24 atoms, 32 k-points, spin-polarised, light settings): 72 s on 4 vCPUs (Intel Xeon)"}], "the RPA": [{"method": "RPA", "program": "VASP 6.6.1", "structure_from": "r²SCAN+U", "magnetic_order_of_its_ground_state": "antiferromagnetic", "qualified_as": {"formation energy": "from ferromagnetic bcc Fe and F₂ molecules"}, "uncertainty_of_the_calculation": {"formation energy": 0.05, "cohesive energy": 0.21}, "notes": ["In our tests on six magnetic compounds with O, S or F and no f element, VASP's RPA missed the measured formation enthalpies by 0.05 eV per atom on average (r²SCAN by 0.08), and bound NiO 0.12 too weakly.", "The RPA's orbitals, r²SCAN's and not PBEsol's, were chosen here partly because they matched measured energies and volumes slightly better, in tests that may have included this crystal."], "values": {"formation energy": -2.41, "cohesive energy": 4.29}, "minus_measured": {"formation energy": 0.06, "cohesive energy": -0.16}}]}, "without_a_value": [{"methods": ["AM05 in VASP"], "why": "It ran, and gave no value of this that we count. Its report says: Elemental F couldn't be calculated in AM05, so there is no formation energy."}, {"methods": ["optB86b-vdW in VASP"], "why": "It ran, and gave no value of this that we count. Its report says: Elemental Fe couldn't be calculated in optB86b-vdW, so there is no formation energy."}, {"methods": ["SCAN in VASP"], "why": "Our set-up doesn't run it."}, {"methods": ["AFQMC on cohesion"], "why": "Our set-up doesn't run it: As it's set up here, AFQMC walks closed shells at one k-point, so it takes only an insulator without moments, and this crystal isn't one."}, {"methods": ["diffusion Monte Carlo on cohesion"], "why": "Our set-up doesn't run it: As it's set up here, diffusion Monte Carlo takes only an insulator without moments, and this crystal isn't one."}], "notes_on_the_results": {"notes_on_several_methods": [{"methods": ["PBE+D3", "revPBE+D3", "r²SCAN+D3", "HSE06+D3"], "note": "D3's coefficients change steeply with this crystal's size, which may have given it a false cell, energy, modulus or magnetic order."}]}}